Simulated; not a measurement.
{"formula": "GaP", "space_group": "F-43m", "property": "heat capacity and entropy", "units": {"heat capacity": "J/(K·mol of atoms)", "standard entropy": "J/(K·mol of atoms)"}, "notes": ["A measured heat capacity is at constant pressure, and so tends to lie above one at constant volume. It also includes any share of the spins and of the conduction electrons.", "A measured entropy includes any share of the spins and of the conduction electrons, and what expansion adds, which a value at a fixed volume leaves out.", "The starting structure is a measured one from the Crystallography Open Database, with 2 atoms in the primitive cell.", "A method without structure_from relaxed the crystal itself. Its time sums all of its runs on this crystal, with any search of magnetic orders. A method with structure_from starts from that ground state, whose runs its time leaves out, and so does one with relaxed_again_from, which then relaxes the crystal by its own method. Runs on elements and free atoms, which many crystals share, are mostly left out too. Machines differ, so like runs' times can differ severalfold. K-points are counted before symmetry."], "measured": [{"quantity": "heat capacity", "value": 22.1, "conditions": "at 300 K", "source": "quoted by Nath et al., arXiv:1603.06924, 2016"}, {"quantity": "standard entropy", "value": 25.25, "conditions": "at 298 K, by adiabatic calorimetry", "source": "Yamaguchi et al., Journal of the Japan Institute of Metals and Materials, 1996"}], "calculated": {"learned potentials": [{"method": "PET-MAD", "program": "the learned potential PET-MAD", "relaxed_again_from": "r²SCAN", "calculation": "harmonic phonons in a learned potential", "qualified_as": {"heat capacity": "harmonic, at constant volume, on a structure that the potential relaxed and DFT didn't, at 298 K", "standard entropy": "harmonic, on a structure that the potential relaxed and DFT didn't, at 298 K"}, "values": {"heat capacity": 21.9, "standard entropy": 26.7}, "minus_measured": {"heat capacity": -0.2, "standard entropy": 1.4}, "vCPU_hours": 0.024, "longest_run": "phonopy, phonon dispersion from given force constants (2 atoms): 2 s on 4 vCPUs (AMD EPYC)"}, {"method": "PET-MAD, quasi-harmonic to first order, at constant pressure, on a structure that the potential relaxed and DFT didn't, at 300 K", "program": "the learned potential PET-MAD", "relaxed_again_from": "r²SCAN", "calculation": "quasi-harmonic phonons in a learned potential", "values": {"heat capacity": 22.0}, "minus_measured": {"heat capacity": -0.1}, "vCPU_hours": 0.038, "longest_run": "The learned potential PET-MAD, relaxation, and quasi-harmonic phonons in supercells (2-atom unit cell): 25 s on 4 vCPUs (Intel Xeon)"}, {"method": "PET-OMAD", "program": "the learned potential PET-OMAD", "relaxed_again_from": "r²SCAN", "calculation": "harmonic phonons in a learned potential", "qualified_as": {"heat capacity": "harmonic, at constant volume, on a structure that the potential relaxed and DFT didn't, at 298 K", "standard entropy": "harmonic, on a structure that the potential relaxed and DFT didn't, at 298 K"}, "values": {"heat capacity": 21.9, "standard entropy": 27.2}, "minus_measured": {"heat capacity": -0.2, "standard entropy": 1.9}, "vCPU_hours": 0.021, "longest_run": "phonopy, phonon spectrum and thermal properties from given force constants (2 atoms): 2 s on 4 vCPUs (AMD EPYC)"}, {"method": "PET-OMAD, quasi-harmonic to first order, at constant pressure, on a structure that the potential relaxed and DFT didn't, at 300 K", "program": "the learned potential PET-OMAD", "relaxed_again_from": "r²SCAN", "calculation": "quasi-harmonic phonons in a learned potential", "values": {"heat capacity": 22.0}, "minus_measured": {"heat capacity": -0.1}, "vCPU_hours": 0.038, "longest_run": "The learned potential PET-OMAD, relaxation, and quasi-harmonic phonons in supercells (2-atom unit cell): 26 s on 4 vCPUs (AMD EPYC)"}, {"method": "PET-OMat", "program": "the learned potential PET-OMat", "relaxed_again_from": "r²SCAN", "calculation": "harmonic phonons in a learned potential", "qualified_as": {"heat capacity": "harmonic, at constant volume, on a structure that the potential relaxed and DFT didn't, at 298 K", "standard entropy": "harmonic, on a structure that the potential relaxed and DFT didn't, at 298 K"}, "values": {"heat capacity": 22.0, "standard entropy": 26.8}, "minus_measured": {"heat capacity": -0.1, "standard entropy": 1.6}, "vCPU_hours": 0.026, "longest_run": "phonopy, phonon spectrum and thermal properties from given force constants (2 atoms): 2 s on 4 vCPUs (AMD EPYC)"}, {"method": "PET-OMat, quasi-harmonic to first order, at constant pressure, on a structure that the potential relaxed and DFT didn't, at 300 K", "program": "the learned potential PET-OMat", "relaxed_again_from": "r²SCAN", "calculation": "quasi-harmonic phonons in a learned potential", "values": {"heat capacity": 22.1}, "minus_measured": {"heat capacity": 0.0}, "vCPU_hours": 0.034, "longest_run": "The learned potential PET-OMat, relaxation, and quasi-harmonic phonons in supercells (2-atom unit cell): 22 s on 4 vCPUs (AMD EPYC)"}], "GGAs": [{"method": "PBEsol", "program": "dft", "relaxed_again_from": "r²SCAN", "calculation": "harmonic phonons", "qualified_as": {"heat capacity": "harmonic, at constant volume, at 298 K, on the crystal relaxed again in that", "standard entropy": "harmonic, at 298 K, on the crystal relaxed again in that"}, "values": {"heat capacity": 21.8, "standard entropy": 26.3}, "minus_measured": {"heat capacity": -0.3, "standard entropy": 1.1}, "vCPU_hours": 0.96, "longest_run": "PBEsol single point (16 atoms, 64 k-points): 43 s on 4 vCPUs (Intel Xeon)"}, {"method": "PBEsol, quasi-harmonic to first order, at constant pressure, with the electrons' part, if any, at 300 K, on the crystal relaxed again in that", "program": "The DFT code; the learned potential PET-OMAD; the learned potential PET-MAD; the learned potential PET-OMat", "relaxed_again_from": "r²SCAN", "calculation": "quasi-harmonic phonons", "notes": ["Learned potentials only chose its wavevectors and screened its stability."], "values": {"heat capacity": 21.9}, "minus_measured": {"heat capacity": -0.2}, "vCPU_hours": 0.9, "longest_run": "PBEsol single point (12 atoms, 112 k-points): 32 s on 4 vCPUs (Intel Xeon)"}], "meta-GGAs": [{"method": "r²SCAN", "program": "dft", "structure_from": "r²SCAN", "calculation": "harmonic phonons", "qualified_as": {"heat capacity": "harmonic, at constant volume, at 298 K", "standard entropy": "harmonic, at 298 K"}, "values": {"heat capacity": 21.7, "standard entropy": 25.5}, "minus_measured": {"heat capacity": -0.4, "standard entropy": 0.2}, "vCPU_hours": 3.6, "longest_run": "r²SCAN single point (16 atoms, 64 k-points): 43 s on 16 vCPUs (Intel Xeon)"}, {"method": "r²SCAN, quasi-harmonic to first order, at constant pressure, with the electrons' part, if any, at 300 K", "program": "The DFT code; the learned potential PET-OMAD; the learned potential PET-MAD; the learned potential PET-OMat", "structure_from": "r²SCAN", "calculation": "quasi-harmonic phonons", "notes": ["Learned potentials only chose its wavevectors and screened its stability."], "values": {"heat capacity": 21.8}, "minus_measured": {"heat capacity": -0.3}, "vCPU_hours": 2.2, "longest_run": "r²SCAN single point (12 atoms, 108 k-points, 535 eV cutoff): 62 s on 4 vCPUs (Intel Xeon)"}]}}